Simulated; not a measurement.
{"formula": "GeO2", "space_group": "P3_121", "property": "formation and cohesive energy", "units": {"formation energy": "eV per atom", "cohesive energy": "eV per atom"}, "notes": ["A measured enthalpy of formation is usually for about 298 K, and from the elements in their standard states. It includes zero-point motion and the heat that the compound and its elements take up from 0 K, which a calculated formation energy leaves out.", "The measured volume is a single paper's, mostly at room temperature, and other papers' can differ from it by 1 or 2%.", "The starting structure is a measured one from the Crystallography Open Database, with 9 atoms in the primitive cell.", "A method without structure_from relaxed the crystal itself. Its time sums all of its runs on this crystal, with any search of magnetic orders. A method with structure_from starts from that ground state, whose runs its time leaves out, and so does one with relaxed_again_from, which then relaxes the crystal by its own method. Runs on elements and free atoms, which many crystals share, are mostly left out too. Machines differ, so like runs' times can differ severalfold. K-points are counted before symmetry."], "measured": [{"quantity": "enthalpy of formation", "value": -1.916, "conditions": "at 298 K, by fluorine reaction calorimetry, taken here to be of the form with space group P3_121", "source": "Gross et al., Transactions of the Faraday Society, 1966"}, {"quantity": "cohesive energy", "value": 4.92, "conditions": "as an enthalpy, which we made from the first enthalpy of formation above and the elements' measured enthalpies of atomisation at 298 K", "source": "for the elements, Cox et al., CODATA Key Values for Thermodynamics, 1989", "remark": "Vibrations, and the free atoms' spin–orbit coupling, usually put such a value below the cohesive energy that is calculated without them, most of all with light or with heavy elements."}], "calculated": {"learned potentials": [{"method": "MACE-MPA-0 (a learned potential that was trained on PBE), at its own relaxed structure and not DFT's", "program": "UPET 0.3.1; MACE 0.3.16; ASE 3.30", "values": {"formation energy": -1.554}, "minus_measured": {"formation energy": 0.362}, "vCPU_hours": 0.35, "longest_run": "The learned potentials MACE-MPA-0, PET-MAD, PET-OMat and PET-OMATPES, relaxation in each (36 atoms): 50 s on 4 vCPUs (AMD EPYC)", "time_is_shared_with": ["PET-MAD", "PET-OMATPES", "PET-OMat"]}, {"method": "PET-MAD (a learned potential that was trained on r²SCAN), at its own relaxed structure and not DFT's", "program": "UPET 0.3.1; MACE 0.3.16; ASE 3.30", "values": {"formation energy": -1.758}, "minus_measured": {"formation energy": 0.158}, "vCPU_hours": 0.35, "longest_run": "The learned potentials MACE-MPA-0, PET-MAD, PET-OMat and PET-OMATPES, relaxation in each (36 atoms): 50 s on 4 vCPUs (AMD EPYC)", "time_is_shared_with": ["PET-OMATPES", "PET-OMat", "MACE-MPA-0"]}, {"method": "PET-OMat (a learned potential that was trained on PBE), at its own relaxed structure and not DFT's", "program": "UPET 0.3.1; MACE 0.3.16; ASE 3.30", "values": {"formation energy": -1.607}, "minus_measured": {"formation energy": 0.309}, "vCPU_hours": 0.35, "longest_run": "The learned potentials MACE-MPA-0, PET-MAD, PET-OMat and PET-OMATPES, relaxation in each (36 atoms): 50 s on 4 vCPUs (AMD EPYC)", "time_is_shared_with": ["PET-MAD", "PET-OMATPES", "MACE-MPA-0"]}, {"method": "PET-OMATPES (a learned potential that was trained on r²SCAN), at its own relaxed structure and not DFT's", "program": "UPET 0.3.1; MACE 0.3.16; ASE 3.30", "values": {"formation energy": -1.731}, "minus_measured": {"formation energy": 0.185}, "vCPU_hours": 0.35, "longest_run": "The learned potentials MACE-MPA-0, PET-MAD, PET-OMat and PET-OMATPES, relaxation in each (36 atoms): 50 s on 4 vCPUs (AMD EPYC)", "time_is_shared_with": ["PET-MAD", "PET-OMat", "MACE-MPA-0"]}], "the local density approximation": [{"method": "LDA", "program": "our DFT code", "notes": ["Its PAW files were made for PBE, and in tests two programs' LDA formation energies typically differed by 0.01 eV per atom, and by 0.02 in oxides."], "values": {"formation energy": -1.88}, "minus_measured": {"formation energy": 0.036}, "volume_above_measured_percent": -4.6, "vCPU_hours": 0.032, "longest_run": "Our DFT code, LDA relaxation (9 atoms, 100 k-points, 7 steps): 7 s on 4 vCPUs (AMD EPYC)"}], "GGAs": [{"method": "BLYP", "program": "our DFT code", "values": {"formation energy": -1.585}, "minus_measured": {"formation energy": 0.331}, "volume_above_measured_percent": 10.7, "vCPU_hours": 0.038, "longest_run": "Our DFT code, BLYP relaxation (9 atoms, 100 k-points, 7 steps): 8 s on 4 vCPUs (AMD EPYC)"}, {"method": "PBE", "program": "VASP 6.6.1", "values": {"formation energy": -1.584}, "minus_measured": {"formation energy": 0.332}, "volume_above_measured_percent": 6.2}, {"method": "PBE", "program": "our DFT code", "values": {"formation energy": -1.585}, "minus_measured": {"formation energy": 0.331}, "volume_above_measured_percent": 6.4, "vCPU_hours": 0.037, "longest_run": "Our DFT code, PBE single point with band energies (9 atoms, 100 k-points, bands at 78 k-points): 8 s on 4 vCPUs (AMD EPYC)"}, {"method": "PBEsol", "program": "our DFT code", "values": {"formation energy": -1.659}, "minus_measured": {"formation energy": 0.257}, "volume_above_measured_percent": 0.7, "vCPU_hours": 0.034, "longest_run": "Our DFT code, PBEsol relaxation (9 atoms, 100 k-points, 7 steps): 8 s on 4 vCPUs (AMD EPYC)"}, {"method": "PBEsol", "program": "VASP 6.6.1", "values": {"formation energy": -1.674}, "minus_measured": {"formation energy": 0.242}, "volume_above_measured_percent": 0.5}, {"method": "revPBE", "program": "our DFT code", "values": {"formation energy": -1.466}, "minus_measured": {"formation energy": 0.45}, "volume_above_measured_percent": 10.8, "vCPU_hours": 0.033, "longest_run": "Our DFT code, revPBE single point with band energies (9 atoms, 100 k-points, bands at 79 k-points): 8 s on 4 vCPUs (AMD EPYC)"}, {"method": "RPBE", "program": "our DFT code", "values": {"formation energy": -1.467}, "minus_measured": {"formation energy": 0.449}, "volume_above_measured_percent": 11.8, "vCPU_hours": 0.036, "longest_run": "Our DFT code, RPBE relaxation (9 atoms, 100 k-points, 7 steps): 8 s on 4 vCPUs (AMD EPYC)"}], "GGAs with dispersion forces": [{"method": "BEEF-vdW", "program": "VASP 6.6.1", "values": {"formation energy": -1.593}, "minus_measured": {"formation energy": 0.323}, "volume_above_measured_percent": 6.9}, {"method": "optB86b-vdW", "program": "VASP 6.6.1", "values": {"formation energy": -1.709}, "minus_measured": {"formation energy": 0.207}, "volume_above_measured_percent": -0.6}, {"method": "optB88-vdW", "program": "VASP 6.6.1", "values": {"formation energy": -1.727}, "minus_measured": {"formation energy": 0.189}, "volume_above_measured_percent": 0.4}, {"method": "PBE+D3", "program": "our DFT code", "values": {"formation energy": -1.624}, "minus_measured": {"formation energy": 0.292}, "volume_above_measured_percent": 1.4, "vCPU_hours": 0.037, "longest_run": "Our DFT code, PBE+D3 single point with band energies (9 atoms, 100 k-points, bands at 85 k-points): 8 s on 4 vCPUs (AMD EPYC)"}, {"method": "rev-vdW-DF2", "program": "VASP 6.6.1", "values": {"formation energy": -1.686}, "minus_measured": {"formation energy": 0.23}, "volume_above_measured_percent": 0.6}, {"method": "revPBE+D3", "program": "our DFT code", "values": {"formation energy": -1.539}, "minus_measured": {"formation energy": 0.377}, "volume_above_measured_percent": 0.7, "vCPU_hours": 0.04, "longest_run": "Our DFT code, revPBE+D3 relaxation (9 atoms, 100 k-points, 8 steps): 8 s on 4 vCPUs (AMD EPYC)"}, {"method": "rVV10", "program": "VASP 6.6.1", "values": {"formation energy": -1.645}, "minus_measured": {"formation energy": 0.271}, "volume_above_measured_percent": 1.5}, {"method": "vdW-DF-cx", "program": "VASP 6.6.1", "values": {"formation energy": -1.681}, "minus_measured": {"formation energy": 0.235}, "volume_above_measured_percent": -0.8}, {"method": "vdW-DF2", "program": "VASP 6.6.1", "values": {"formation energy": -1.63}, "minus_measured": {"formation energy": 0.286}, "volume_above_measured_percent": 7.7}, {"method": "vdW-DF3-opt2", "program": "VASP 6.6.1", "values": {"formation energy": -1.715}, "minus_measured": {"formation energy": 0.201}, "volume_above_measured_percent": -0.4}, {"method": "BEEF-vdW, with its ensemble's spread", "program": "VASP 6.6.1", "relaxed_again_from": "r²SCAN", "uncertainty_of_the_calculation": {"formation energy": 0.16}, "values": {"formation energy": -1.593}, "minus_measured": {"formation energy": 0.323}}], "meta-GGAs": [{"method": "LAK", "program": "VASP 6.6.1", "values": {"formation energy": -1.787}, "minus_measured": {"formation energy": 0.129}, "volume_above_measured_percent": 2.1}, {"method": "MS2", "program": "VASP 6.6.1", "values": {"formation energy": -1.707}, "minus_measured": {"formation energy": 0.209}, "volume_above_measured_percent": 0.1}, {"method": "revTPSS", "program": "VASP 6.6.1", "notes": ["In our tests this functional took one or more elements, which it isn't run on, to energies that seem too low by over 0.1 eV per atom. A compound could do the same."], "values": {"formation energy": -1.596}, "minus_measured": {"formation energy": 0.32}, "volume_above_measured_percent": 4.2}, {"method": "r²SCAN", "program": "our DFT code", "values": {"formation energy": -1.76, "cohesive energy": 4.95}, "minus_measured": {"formation energy": 0.156, "cohesive energy": 0.03}, "volume_above_measured_percent": 0.4, "vCPU_hours": 0.071, "longest_run": "Our DFT code, r²SCAN single point (9 atoms, 448 k-points): 33 s on 4 vCPUs (AMD EPYC 7571)"}, {"method": "r²SCAN", "program": "VASP 6.6.1", "values": {"formation energy": -1.735, "cohesive energy": 4.89}, "minus_measured": {"formation energy": 0.181, "cohesive energy": -0.03}, "volume_above_measured_percent": 0.4}, {"method": "r²SCAN", "program": "ABINIT 10.8.3", "notes": ["With this program's PAW files, the formation energies of some oxides, nitrides and fluorides lay 0.04 to 0.07 eV per atom from another program's in tests."], "values": {"formation energy": -1.709}, "minus_measured": {"formation energy": 0.207}, "volume_above_measured_percent": 0.8}, {"method": "r²SCAN+D3", "program": "our DFT code", "values": {"formation energy": -1.782}, "minus_measured": {"formation energy": 0.134}, "volume_above_measured_percent": -1.6, "vCPU_hours": 0.048, "longest_run": "Our DFT code, r²SCAN+D3 relaxation (9 atoms, 100 k-points, 7 steps): 11 s on 4 vCPUs (AMD EPYC)"}, {"method": "r²SCAN+D4", "program": "our DFT code", "values": {"formation energy": -1.797}, "minus_measured": {"formation energy": 0.119}, "volume_above_measured_percent": -1.6, "vCPU_hours": 0.046, "longest_run": "Our DFT code, r²SCAN+D4 relaxation (9 atoms, 100 k-points, 7 steps): 11 s on 4 vCPUs (AMD EPYC)"}, {"method": "r²SCAN+rVV10", "program": "our DFT code", "values": {"formation energy": -1.801, "cohesive energy": 5.05}, "minus_measured": {"formation energy": 0.115, "cohesive energy": 0.13}, "volume_above_measured_percent": -2.6, "vCPU_hours": 0.047, "longest_run": "Our DFT code, r²SCAN+rVV10 relaxation (9 atoms, 100 k-points, 6 steps): 11 s on 4 vCPUs (AMD EPYC)"}, {"method": "SCAN", "program": "VASP 6.6.1", "values": {"formation energy": -1.725}, "minus_measured": {"formation energy": 0.191}, "volume_above_measured_percent": -0.6}], "hybrid functionals": [{"method": "B3LYP", "program": "our DFT code", "values": {"formation energy": -1.713}, "minus_measured": {"formation energy": 0.203}, "volume_above_measured_percent": 7.5, "vCPU_hours": 0.24, "longest_run": "Our DFT code, r²SCAN single point (9 atoms, 448 k-points): 33 s on 4 vCPUs (AMD EPYC 7571)"}, {"method": "HSE06", "program": "our DFT code", "values": {"formation energy": -1.684}, "minus_measured": {"formation energy": 0.232}, "volume_above_measured_percent": 4.0, "vCPU_hours": 0.24, "longest_run": "Our DFT code, r²SCAN single point (9 atoms, 448 k-points): 33 s on 4 vCPUs (AMD EPYC 7571)"}, {"method": "HSE06", "program": "VASP 6.6.1", "values": {"formation energy": -1.687}, "minus_measured": {"formation energy": 0.229}, "volume_above_measured_percent": 4.1}, {"method": "HSE06+D3", "program": "our DFT code", "values": {"formation energy": -1.709}, "minus_measured": {"formation energy": 0.207}, "volume_above_measured_percent": -1.1, "vCPU_hours": 0.22, "longest_run": "Our DFT code, HSE06 single point with band energies (9 atoms, 4×4×4 k-mesh, bands at 2 k-points): 20 s on 16 vCPUs (Intel Xeon)"}, {"method": "HSEsol", "program": "our DFT code", "values": {"formation energy": -1.743}, "minus_measured": {"formation energy": 0.173}, "volume_above_measured_percent": 0.1, "vCPU_hours": 0.49, "longest_run": "Our DFT code, HSEsol relaxation (9 atoms, 36 k-points, 5 steps): 72 s on 16 vCPUs (Intel Xeon)"}, {"method": "PBE0", "program": "our DFT code", "values": {"formation energy": -1.687}, "minus_measured": {"formation energy": 0.229}, "volume_above_measured_percent": 3.9, "vCPU_hours": 0.29, "longest_run": "Our DFT code, r²SCAN single point (9 atoms, 448 k-points): 33 s on 4 vCPUs (AMD EPYC 7571)"}, {"method": "r²SCAN0", "program": "our DFT code", "values": {"formation energy": -1.801}, "minus_measured": {"formation energy": 0.115}, "volume_above_measured_percent": -0.1, "vCPU_hours": 0.28, "longest_run": "Our DFT code, r²SCAN single point (9 atoms, 448 k-points): 33 s on 4 vCPUs (AMD EPYC 7571)"}, {"method": "r²SCANh", "program": "our DFT code", "values": {"formation energy": -1.776}, "minus_measured": {"formation energy": 0.14}, "volume_above_measured_percent": 0.2, "vCPU_hours": 0.23, "H100_GPU_hours": 0.0011, "longest_run": "Our DFT code, r²SCAN single point (9 atoms, 448 k-points): 33 s on 4 vCPUs (AMD EPYC 7571)"}], "the RPA": [{"method": "RPA", "program": "VASP 6.6.1", "structure_from": "r²SCAN", "uncertainty_of_the_calculation": {"formation energy": 0.03, "cohesive energy": 0.05}, "notes": ["The RPA's orbitals, r²SCAN's and not PBEsol's, were chosen here partly because they matched measured energies and volumes slightly better, in tests that may have included this crystal."], "values": {"formation energy": -1.83, "cohesive energy": 4.76}, "minus_measured": {"formation energy": 0.09, "cohesive energy": -0.16}}], "quantum Monte Carlo and coupled clusters": [{"method": "AFQMC", "program": "Our DFT code; VASP 6.6.1", "structure_from": "r²SCAN", "uncertainty_of_the_calculation": {"cohesive energy": 0.08}, "notes": ["Our DFT code calculated the energy by auxiliary-field quantum Monte Carlo (AFQMC) for the structure that r²SCAN relaxed, in a supercell of 9 atoms at one k-point, with a basis made from PBEsol's orbitals. VASP carried it to the infinite crystal by the random-phase approximation (RPA) on Hartree–Fock orbitals."], "values": {"cohesive energy": 4.99}, "minus_measured": {"cohesive energy": 0.07}}, {"method": "diffusion Monte Carlo", "program": "QMCPACK 4.4.0; Quantum ESPRESSO 7.5", "structure_from": "r²SCAN", "uncertainty_of_the_calculation": {"cohesive energy": 0.08}, "notes": ["In our tests, compounds of Ga, Ge, In, Sn, Pb and Bi, whose pseudopotentials have the outer d shell in the core, were bound from 0.5 eV too strongly to 1.2 too weakly for each such atom, so the cohesive energy of GeO₂ may be off by up to 0.40 eV per atom, beyond its error.", "Spin–orbit coupling, which is left out, lowers the free atoms by about 0.04 eV per atom, by measured or calculated levels, so the cohesive energy of GeO₂ is too high by up to about that much, here and in a functional alike."], "values": {"cohesive energy": 5.07}, "minus_measured": {"cohesive energy": 0.15}}]}, "without_a_value": [{"methods": ["AM05 in VASP"], "why": "It ran, and gave no value of this that we count. Its report says: Elemental O couldn't be calculated in AM05, so there is no formation energy."}, {"methods": ["r²SCAN-L in VASP"], "why": "Our set-up doesn't run it."}, {"methods": ["OFR2 in VASP"], "why": "Our set-up doesn't run it."}]}